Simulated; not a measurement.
{"formula": "SnS2", "space_group": "P-3m1", "property": "cell", "units": {"volume": "Å³ per atom", "a": "Å", "c": "Å"}, "notes": ["The measured volume is a single paper's, mostly at room temperature, and other papers' can differ from it by 1 or 2%.", "A calculated cell leaves out zero-point and thermal expansion, unless its method names them.", "The starting structure is a measured one from the Crystallography Open Database, with 3 atoms in the primitive cell.", "A method without structure_from relaxed the crystal itself. Its time sums all of its runs on this crystal, with any search of magnetic orders. A method with structure_from starts from that ground state, whose runs its time leaves out, and so does one with relaxed_again_from, which then relaxes the crystal by its own method. Runs on elements and free atoms, which many crystals share, are mostly left out too. Machines differ, so like runs' times can differ severalfold. K-points are counted before symmetry."], "caution": "Some of these results are doubtful; see the notes after them.", "measured": [{"quantity": "volume", "value": 22.61, "conditions": "at 294 K", "source": "Dalton transactions, 2016; COD 7038079"}, {"quantity": "a", "value": 3.646, "conditions": "at 294 K", "source": "Dalton transactions, 2016; COD 7038079"}, {"quantity": "c", "value": 5.893, "conditions": "at 294 K", "source": "Dalton transactions, 2016; COD 7038079"}], "calculated": {"learned potentials": [{"method": "MACE-MPA-0 (a learned potential that was trained on PBE), at its own relaxed structure and not DFT's", "program": "UPET 0.3.1; MACE 0.3.16; ASE 3.30", "calculation": "a look by learned potentials", "notes": ["If its parts are held together only weakly, the volume can be far off, since the energy then changes little with the gaps between them and no potential has dispersion."], "values": {"volume": 24.71}, "minus_measured": {"volume": 2.1}, "vCPU_hours": 0.34, "longest_run": "The learned potentials MACE-MPA-0, PET-MAD, PET-OMat and PET-OMATPES, relaxation in each (32 atoms): 1.9 min on 4 vCPUs (AMD EPYC)", "time_is_shared_with": ["PET-MAD", "PET-OMATPES"]}, {"method": "PET-MAD (a learned potential that was trained on r²SCAN), at its own relaxed structure and not DFT's", "program": "UPET 0.3.1; MACE 0.3.16; ASE 3.30", "calculation": "a look by learned potentials", "notes": ["If its parts are held together only weakly, the volume can be far off, since the energy then changes little with the gaps between them and no potential has dispersion."], "values": {"volume": 23.81}, "minus_measured": {"volume": 1.2}, "vCPU_hours": 0.34, "longest_run": "The learned potentials MACE-MPA-0, PET-MAD, PET-OMat and PET-OMATPES, relaxation in each (32 atoms): 1.9 min on 4 vCPUs (AMD EPYC)", "time_is_shared_with": ["PET-OMATPES", "MACE-MPA-0"]}, {"method": "PET-OMATPES (a learned potential that was trained on r²SCAN), at its own relaxed structure and not DFT's", "program": "UPET 0.3.1; MACE 0.3.16; ASE 3.30", "calculation": "a look by learned potentials", "notes": ["If its parts are held together only weakly, the volume can be far off, since the energy then changes little with the gaps between them and no potential has dispersion."], "values": {"volume": 24.39}, "minus_measured": {"volume": 1.78}, "vCPU_hours": 0.34, "longest_run": "The learned potentials MACE-MPA-0, PET-MAD, PET-OMat and PET-OMATPES, relaxation in each (32 atoms): 1.9 min on 4 vCPUs (AMD EPYC)", "time_is_shared_with": ["PET-MAD", "MACE-MPA-0"]}], "the local density approximation": [{"method": "LDA", "program": "our DFT code", "values": {"volume": 21.7, "a": 3.632, "c": 5.699}, "minus_measured": {"volume": -0.91, "a": -0.014, "c": -0.194}, "volume_above_measured_percent": -4.0, "vCPU_hours": 0.033, "longest_run": "Our DFT code, LDA single point with band energies (3 atoms, 196 k-points, bands at 118 k-points): 7 s on 4 vCPUs (Intel Xeon)"}], "GGAs": [{"method": "AM05", "program": "VASP 6.6.1", "caution": "Some of these results are doubtful; see the notes after them.", "values": {"volume": 39.04}, "minus_measured": {"volume": 16.43}, "volume_above_measured_percent": 72.6}, {"method": "BLYP", "program": "our DFT code", "caution": "Some of these results are doubtful; see the notes after them.", "values": {"volume": 44.56}, "minus_measured": {"volume": 21.95}, "volume_above_measured_percent": 97.0, "vCPU_hours": 0.068, "longest_run": "Our DFT code, BLYP relaxation (3 atoms, 400 k-points, 13 steps): 22 s on 4 vCPUs (Intel Xeon)"}, {"method": "PBE", "program": "VASP 6.6.1", "caution": "Some of these results are doubtful; see the notes after them.", "values": {"volume": 27.6, "a": 3.702, "c": 6.976}, "minus_measured": {"volume": 4.99, "a": 0.056, "c": 1.083}, "volume_above_measured_percent": 22.0}, {"method": "PBE", "program": "our DFT code", "caution": "Some of these results are doubtful; see the notes after them.", "values": {"volume": 27.64, "a": 3.702, "c": 6.987}, "minus_measured": {"volume": 5.03, "a": 0.056, "c": 1.094}, "volume_above_measured_percent": 22.2, "vCPU_hours": 0.054, "longest_run": "Our DFT code, PBE relaxation (3 atoms, 576 k-points, 9 steps): 18 s on 4 vCPUs (Intel Xeon)"}, {"method": "PBEsol", "program": "our DFT code", "values": {"volume": 23.36, "a": 3.651, "c": 6.071}, "minus_measured": {"volume": 0.75, "a": 0.005, "c": 0.178}, "volume_above_measured_percent": 3.3, "vCPU_hours": 0.03, "longest_run": "Our DFT code, PBEsol relaxation (3 atoms, 600 k-points, 7 steps): 7 s on 4 vCPUs (Intel Xeon)"}, {"method": "PBEsol", "program": "VASP 6.6.1", "values": {"volume": 23.36, "a": 3.651, "c": 6.072}, "minus_measured": {"volume": 0.75, "a": 0.005, "c": 0.179}, "volume_above_measured_percent": 3.3}, {"method": "revPBE", "program": "our DFT code", "caution": "Some of these results are doubtful; see the notes after them.", "values": {"volume": 34.48, "a": 3.729, "c": 8.588}, "minus_measured": {"volume": 11.87, "a": 0.083, "c": 2.695}, "volume_above_measured_percent": 52.5, "vCPU_hours": 0.043, "longest_run": "Our DFT code, revPBE relaxation (3 atoms, 144 k-points, 26 steps): 15 s on 4 vCPUs (Intel Xeon)"}, {"method": "RPBE", "program": "our DFT code", "caution": "Some of these results are doubtful; see the notes after them.", "values": {"volume": 31.6, "a": 3.739, "c": 7.831}, "minus_measured": {"volume": 8.99, "a": 0.093, "c": 1.938}, "volume_above_measured_percent": 39.7, "vCPU_hours": 0.062, "longest_run": "Our DFT code, RPBE relaxation (3 atoms, 500 k-points, 4 steps): 25 s on 4 vCPUs (Intel Xeon)"}], "GGAs with dispersion forces": [{"method": "BEEF-vdW", "program": "VASP 6.6.1", "values": {"volume": 25.62, "a": 3.72, "c": 6.413}, "minus_measured": {"volume": 3.01, "a": 0.074, "c": 0.52}, "volume_above_measured_percent": 13.3}, {"method": "optB86b-vdW", "program": "VASP 6.6.1", "values": {"volume": 23.06, "a": 3.682, "c": 5.893}, "minus_measured": {"volume": 0.45, "a": 0.036, "c": 0.0}, "volume_above_measured_percent": 2.0}, {"method": "optB88-vdW", "program": "VASP 6.6.1", "values": {"volume": 23.48, "a": 3.71, "c": 5.908}, "minus_measured": {"volume": 0.87, "a": 0.064, "c": 0.015}, "volume_above_measured_percent": 3.8}, {"method": "PBE+D3", "program": "our DFT code", "values": {"volume": 22.56, "a": 3.669, "c": 5.806}, "minus_measured": {"volume": -0.05, "a": 0.023, "c": -0.087}, "volume_above_measured_percent": -0.2, "vCPU_hours": 0.033, "longest_run": "Our DFT code, PBE+D3 relaxation (3 atoms, 700 k-points, 5 steps): 7 s on 4 vCPUs (Intel Xeon)"}, {"method": "rev-vdW-DF2", "program": "VASP 6.6.1", "values": {"volume": 23.1, "a": 3.688, "c": 5.882}, "minus_measured": {"volume": 0.49, "a": 0.042, "c": -0.011}, "volume_above_measured_percent": 2.1}, {"method": "revPBE+D3", "program": "our DFT code", "values": {"volume": 21.67, "a": 3.655, "c": 5.62}, "minus_measured": {"volume": -0.94, "a": 0.009, "c": -0.273}, "volume_above_measured_percent": -4.2, "vCPU_hours": 0.053, "longest_run": "Our DFT code, revPBE+D3 relaxation (3 atoms, 700 k-points, 5 steps): 24 s on 4 vCPUs (Intel Xeon)"}, {"method": "rVV10", "program": "VASP 6.6.1", "values": {"volume": 23.54, "a": 3.742, "c": 5.826}, "minus_measured": {"volume": 0.93, "a": 0.096, "c": -0.067}, "volume_above_measured_percent": 4.1}, {"method": "vdW-DF-cx", "program": "VASP 6.6.1", "values": {"volume": 22.74, "a": 3.663, "c": 5.873}, "minus_measured": {"volume": 0.13, "a": 0.017, "c": -0.02}, "volume_above_measured_percent": 0.6}, {"method": "vdW-DF2", "program": "VASP 6.6.1", "values": {"volume": 25.7, "a": 3.832, "c": 6.063}, "minus_measured": {"volume": 3.09, "a": 0.186, "c": 0.17}, "volume_above_measured_percent": 13.6}, {"method": "vdW-DF3-opt2", "program": "VASP 6.6.1", "values": {"volume": 22.83, "a": 3.683, "c": 5.83}, "minus_measured": {"volume": 0.22, "a": 0.037, "c": -0.063}, "volume_above_measured_percent": 1.0}], "meta-GGAs": [{"method": "LAK", "program": "VASP 6.6.1", "values": {"volume": 24.47, "a": 3.719, "c": 6.129}, "minus_measured": {"volume": 1.86, "a": 0.073, "c": 0.236}, "volume_above_measured_percent": 8.2}, {"method": "MS2", "program": "VASP 6.6.1", "values": {"volume": 25.38, "a": 3.68, "c": 6.493}, "minus_measured": {"volume": 2.77, "a": 0.034, "c": 0.6}, "volume_above_measured_percent": 12.2}, {"method": "OFR2", "program": "VASP 6.6.1", "values": {"volume": 23.54, "a": 3.655, "c": 6.103}, "minus_measured": {"volume": 0.93, "a": 0.009, "c": 0.21}, "volume_above_measured_percent": 4.1}, {"method": "r²SCAN", "program": "our DFT code", "values": {"volume": 24.44, "a": 3.673, "c": 6.275}, "minus_measured": {"volume": 1.83, "a": 0.027, "c": 0.382}, "volume_above_measured_percent": 8.1, "vCPU_hours": 0.039, "longest_run": "Our DFT code, r²SCAN relaxation (3 atoms, 600 k-points, 6 steps): 10 s on 4 vCPUs (Intel Xeon)"}, {"method": "r²SCAN", "program": "VASP 6.6.1", "values": {"volume": 24.39, "a": 3.675, "c": 6.257}, "minus_measured": {"volume": 1.78, "a": 0.029, "c": 0.364}, "volume_above_measured_percent": 7.9}, {"method": "r²SCAN", "program": "ABINIT 10.8.3", "values": {"volume": 24.52, "a": 3.677, "c": 6.28}, "minus_measured": {"volume": 1.91, "a": 0.031, "c": 0.387}, "volume_above_measured_percent": 8.4}, {"method": "r²SCAN+D3", "program": "our DFT code", "values": {"volume": 23.01, "a": 3.659, "c": 5.954}, "minus_measured": {"volume": 0.4, "a": 0.013, "c": 0.061}, "volume_above_measured_percent": 1.8, "vCPU_hours": 0.041, "longest_run": "Our DFT code, r²SCAN+D3 relaxation (3 atoms, 700 k-points, 5 steps): 8 s on 4 vCPUs (Intel Xeon)"}, {"method": "r²SCAN+D4", "program": "our DFT code", "values": {"volume": 23.26, "a": 3.663, "c": 6.008}, "minus_measured": {"volume": 0.65, "a": 0.017, "c": 0.115}, "volume_above_measured_percent": 2.9, "vCPU_hours": 0.047, "longest_run": "Our DFT code, r²SCAN+D4 single point (3 atoms, 144 k-points, spin-polarised): 16 s on 4 vCPUs (Intel Xeon)"}, {"method": "r²SCAN+rVV10", "program": "our DFT code", "values": {"volume": 23.08, "a": 3.661, "c": 5.965}, "minus_measured": {"volume": 0.47, "a": 0.015, "c": 0.072}, "volume_above_measured_percent": 2.0, "vCPU_hours": 0.079, "longest_run": "Our DFT code, r²SCAN+rVV10 relaxation (3 atoms, 144 k-points, 8 steps): 25 s on 4 vCPUs (AMD EPYC)"}, {"method": "SCAN", "program": "VASP 6.6.1", "values": {"volume": 23.96, "a": 3.67, "c": 6.161}, "minus_measured": {"volume": 1.35, "a": 0.024, "c": 0.268}, "volume_above_measured_percent": 5.9}, {"method": "r²SCAN+rVV10, at 300 K with vibrations", "program": "Our DFT code; the learned potential PET-OMAD; the learned potential PET-MAD; the learned potential PET-OMat", "structure_from": "r²SCAN+rVV10", "calculation": "quasi-harmonic phonons", "notes": ["Learned potentials only chose its wavevectors and screened its stability."], "values": {"volume": 23.34}, "details": {"volume": "and 23.08 without them"}, "minus_measured": {"volume": 0.73}, "vCPU_hours": 49, "longest_run": "Our DFT code, r²SCAN+rVV10 single point (15 atoms, 80 k-points): 2.3 min on 16 vCPUs (Intel Xeon)"}], "hybrid functionals": [{"method": "B3LYP", "program": "our DFT code", "caution": "Some of these results are doubtful; see the notes after them.", "values": {"volume": 35.67, "a": 3.74, "c": 8.835}, "minus_measured": {"volume": 13.06, "a": 0.094, "c": 2.942}, "volume_above_measured_percent": 57.7, "vCPU_hours": 0.47, "longest_run": "Our DFT code, B3LYP relaxation (3 atoms, 75 k-points, 21 steps): 71 s on 16 vCPUs (Intel Xeon)"}, {"method": "HSE06", "program": "our DFT code", "values": {"volume": 26.31, "a": 3.665, "c": 6.786}, "minus_measured": {"volume": 3.7, "a": 0.019, "c": 0.893}, "volume_above_measured_percent": 16.4, "vCPU_hours": 0.81, "longest_run": "Our DFT code, HSE06 relaxation (3 atoms, 75 k-points, 9 steps): 87 s on 16 vCPUs (Intel Xeon)"}, {"method": "HSE06", "program": "VASP 6.6.1", "values": {"volume": 27.14, "a": 3.66, "c": 7.018}, "minus_measured": {"volume": 4.53, "a": 0.014, "c": 1.125}, "volume_above_measured_percent": 20.0}, {"method": "HSE06+D3", "program": "our DFT code", "values": {"volume": 21.77, "a": 3.629, "c": 5.729}, "minus_measured": {"volume": -0.84, "a": -0.017, "c": -0.164}, "volume_above_measured_percent": -3.7, "vCPU_hours": 0.43, "longest_run": "Our DFT code, HSE06 single point with band energies (3 atoms, 196 k-points, bands at 3 k-points): 53 s on 16 vCPUs (Intel Xeon)"}, {"method": "HSEsol", "program": "our DFT code", "values": {"volume": 23.7, "a": 3.634, "c": 6.216}, "minus_measured": {"volume": 1.09, "a": -0.012, "c": 0.323}, "volume_above_measured_percent": 4.8, "vCPU_hours": 0.68, "longest_run": "Our DFT code, HSEsol relaxation (3 atoms, 75 k-points, 8 steps): 1.7 min on 16 vCPUs (Intel Xeon)"}, {"method": "PBE0", "program": "our DFT code", "values": {"volume": 26.36, "a": 3.663, "c": 6.807}, "minus_measured": {"volume": 3.75, "a": 0.017, "c": 0.914}, "volume_above_measured_percent": 16.6, "vCPU_hours": 0.51, "longest_run": "Our DFT code, PBE0 relaxation (3 atoms, 75 k-points, 9 steps): 43 s on 16 vCPUs (Intel Xeon)"}, {"method": "r²SCAN0", "program": "our DFT code", "values": {"volume": 24.24, "a": 3.651, "c": 6.299}, "minus_measured": {"volume": 1.63, "a": 0.005, "c": 0.406}, "volume_above_measured_percent": 7.2, "vCPU_hours": 0.28, "longest_run": "Our DFT code, r²SCAN0 single point with band energies (3 atoms, 196 k-points, bands at 3 k-points): 29 s on 16 vCPUs (Intel Xeon)"}, {"method": "r²SCANh", "program": "our DFT code", "values": {"volume": 24.36, "a": 3.667, "c": 6.276}, "minus_measured": {"volume": 1.75, "a": 0.021, "c": 0.383}, "volume_above_measured_percent": 7.7, "vCPU_hours": 0.28, "longest_run": "Our DFT code, r²SCANh relaxation (3 atoms, 75 k-points, 4 steps): 43 s on 16 vCPUs (Intel Xeon)"}], "quantum Monte Carlo and coupled clusters": [{"method": "AFQMC", "program": "Our DFT code; VASP 6.6.1", "structure_from": "r²SCAN+rVV10", "calculation": "AFQMC on the volume", "qualified_as": {"volume": "in a supercell of 9 atoms, carried to the infinite crystal by the RPA"}, "uncertainty_of_the_calculation": {"volume": 0.35}, "notes": ["Our DFT code calculated the energy by auxiliary-field quantum Monte Carlo (AFQMC) at 20.88, 23.08 and 25.50 Å³ per atom, in a supercell of 9 atoms at one k-point, with a basis made from PBEsol's orbitals. VASP carried it to the infinite crystal by the random-phase approximation (RPA) on Hartree–Fock orbitals. The cell's shape changes as it does under a slight pressure in r²SCAN+rVV10. At each volume, r²SCAN+rVV10 relaxed the atoms."], "values": {"volume": 22.73}, "minus_measured": {"volume": 0.12}}]}, "without_a_value": [{"methods": ["revTPSS in VASP"], "why": "Our set-up doesn't run it."}, {"methods": ["r²SCAN-L in VASP"], "why": "Our set-up doesn't run it."}], "notes_on_the_results": {"notes_on_several_methods": [{"methods": ["AM05", "BLYP", "revPBE", "RPBE", "B3LYP"], "note": "Its relaxation moved far from the starting structure, so its bonding may differ from the real crystal's."}, {"methods": ["AM05", "BLYP", "PBE", "revPBE", "RPBE", "B3LYP", "HSE06 in VASP 6.6.1"], "note": "Its layers, chains or molecules are all but unbound in this functional, so its volume probably depends on where the relaxation stopped."}]}}